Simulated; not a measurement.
{"formula": "Dy", "space_group": "P6_3/mmc", "property": "thermal expansion", "units": {"linear thermal expansion": "10⁻⁶/K"}, "notes": ["The starting structure is a measured one from the Crystallography Open Database, with 2 atoms in the primitive cell.", "Our PAW files hold the 4f electrons of Dy in the core, as those of a trivalent ion, so its 4f moments and levels are left out unless a method treats that shell by name.", "A method without structure_from relaxed the crystal itself. Its time sums all of its runs on this crystal, with any search of magnetic orders. A method with structure_from starts from that ground state, whose runs its time leaves out, and so does one with relaxed_again_from, which then relaxes the crystal by its own method. Runs on elements and free atoms, which many crystals share, are mostly left out too. Machines differ, so like runs' times can differ severalfold. K-points are counted before symmetry."], "measured": [{"quantity": "linear thermal expansion", "value": 9.9, "conditions": "at room temperature, on a polycrystal", "source": "quoted by Wikipedia"}], "calculated": {"learned potentials": [{"method": "PET-OMat, quasi-harmonic to first order, on a structure that the potential relaxed and DFT didn't, at 300 K", "program": "the learned potential PET-OMat", "relaxed_again_from": "r²SCAN", "calculation": "quasi-harmonic phonons in a learned potential", "qualified_as": {"linear thermal expansion": "a mean over directions"}, "notes": ["The axes are those of its cell in P6_3/mmc, with a = 3.62 and c = 5.63 Å. The values along them are very unsure: the length of our pulls alone can part two equivalent directions by 10 × 10⁻⁶/K, as it did when hcp Zr was treated as orthorhombic. It leaves out electrons, spins, defects, melting and other changes of phase, and any anharmonicity beyond the modes' shift with strain.", "This first-order formula was chosen here over the full quasi-harmonic one because it matched measured expansions better, and this crystal may have been among those compared."], "values": {"linear thermal expansion": 5.34}, "minus_measured": {"linear thermal expansion": -4.56}, "vCPU_hours": 0.04, "longest_run": "The learned potential PET-OMat, relaxation, and quasi-harmonic phonons in supercells (2-atom unit cell): 26 s on 4 vCPUs (AMD EPYC)"}], "GGAs": [], "meta-GGAs": []}, "without_a_value": [{"methods": ["quasi-harmonic phonons in a learned potential (potential: PET-MAD), on r²SCAN"]}, {"methods": ["quasi-harmonic phonons in a learned potential (potential: PET-OMAD), on r²SCAN"]}]}